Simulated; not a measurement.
{"formula": "CuWO4", "space_group": "P-1", "property": "magnetic order and moments", "units": {"spin moment of Cu": "μB"}, "notes": ["A real order can be non-collinear, or repeat over a longer distance than any of the few arrangements that are calculated.", "An ordered moment that is measured by neutrons includes the orbital part, and in an antiferromagnet is lowered by zero-point fluctuations of the spins, while a calculated one is the spin within a sphere.", "An atom's calculated moment is the spin within a sphere whose radius is about 0.4 of its shortest bond. That isn't what is measured: in an ionic crystal it leaves out part of the ion's spin, a tenth in one test. So no difference from a measured moment is worked out.", "A calculated order is given here only by its sort, so an antiferromagnetic one may have another pattern than the measured one.", "The measured volume is a single paper's, mostly at room temperature, and other papers' can differ from it by 1 or 2%.", "A ground state's magnetic order is among collinear orders.", "A ground state's spin moment of Cu is of the spin within an atomic sphere.", "A hybrid's magnetic order is among a few collinear orders from r²SCAN's search.", "The starting structure is a measured one from the Crystallography Open Database, with 12 atoms in the primitive cell.", "The ground states with a U are in PBE+U (U = 6.2 eV on W) and r²SCAN+U (U = 3 eV on Cu and 3 eV on W).", "Each ground state has the lowest of a few collinear magnetic orders, which needn't be the real crystal's.", "A method without structure_from relaxed the crystal itself. Its time sums all of its runs on this crystal, with any search of magnetic orders. A method with structure_from starts from that ground state, whose runs its time leaves out, and so does one with relaxed_again_from, which then relaxes the crystal by its own method. Runs on elements and free atoms, which many crystals share, are mostly left out too. Machines differ, so like runs' times can differ severalfold. K-points are counted before symmetry."], "caution": "Some of these results are doubtful; see the notes after them.", "measured": [{"quantity": "magnetic order", "value": "antiferromagnetic", "conditions": "at low temperature", "source": "Forsyth et al., Journal of Physics: Condensed Matter, 1991"}, {"quantity": "ordered moment of Cu", "value": 0.67, "source": "quoted by Ruiz-Fuertes et al., arXiv:1005.0262, 2010"}], "calculated": {"the local density approximation": [{"method": "LDA", "program": "our DFT code", "values": {"magnetic order": "antiferromagnetic", "spin moment of Cu": 0.49}, "volume_above_measured_percent": -5.0, "vCPU_hours": 3.3, "longest_run": "Our DFT code, LDA relaxation (24 atoms, 160 k-points, spin-polarised, 7 steps): 1.7 min on 16 vCPUs (Intel Xeon)"}], "GGAs": [{"method": "AM05", "program": "VASP 6.6.1", "values": {"magnetic order": "antiferromagnetic", "spin moment of Cu": 0.51}, "volume_above_measured_percent": 2.8}, {"method": "BLYP", "program": "our DFT code", "values": {"magnetic order": "antiferromagnetic", "spin moment of Cu": 0.56}, "volume_above_measured_percent": 15.8, "vCPU_hours": 2.9, "longest_run": "Our DFT code, BLYP relaxation (12 atoms, 140 k-points, spin-polarised, 10 steps): 68 s on 16 vCPUs (Intel Xeon)"}, {"method": "PBE", "program": "VASP 6.6.1", "values": {"magnetic order": "antiferromagnetic", "spin moment of Cu": 0.56}, "volume_above_measured_percent": 7.7}, {"method": "PBE", "program": "our DFT code", "values": {"magnetic order": "antiferromagnetic", "spin moment of Cu": 0.56}, "volume_above_measured_percent": 8.0, "vCPU_hours": 2.3, "longest_run": "Our DFT code, PBE relaxation (24 atoms, 72 k-points, spin-polarised, 7 steps): 52 s on 16 vCPUs (AMD EPYC)"}, {"method": "PBEsol", "program": "our DFT code", "values": {"magnetic order": "antiferromagnetic", "spin moment of Cu": 0.54}, "volume_above_measured_percent": 0.0, "vCPU_hours": 2.5, "longest_run": "Our DFT code, PBEsol single point with band energies (24 atoms, 384 k-points, bands at 252 k-points, spin-polarised): 3.1 min on 16 vCPUs (Intel Xeon)"}, {"method": "PBEsol", "program": "VASP 6.6.1", "values": {"magnetic order": "antiferromagnetic", "spin moment of Cu": 0.55}, "volume_above_measured_percent": -0.1}, {"method": "revPBE", "program": "our DFT code", "caution": "Some of these results are doubtful; see the notes after them.", "values": {"magnetic order": "antiferromagnetic", "spin moment of Cu": 0.57}, "volume_above_measured_percent": 18.9, "vCPU_hours": 2.4, "longest_run": "Our DFT code, revPBE single point with band energies (24 atoms, 140 k-points, bands at 231 k-points, spin-polarised): 2.3 min on 16 vCPUs (Intel Xeon)", "notes_on_the_results": {"notes": ["Its relaxation moved far from the starting structure, so its bonding may differ from the real crystal's."]}}, {"method": "RPBE", "program": "our DFT code", "caution": "Some of these results are doubtful; see the notes after them.", "values": {"magnetic order": "antiferromagnetic", "spin moment of Cu": 0.57}, "volume_above_measured_percent": 22.2, "vCPU_hours": 2.3, "longest_run": "Our DFT code, RPBE single point with band energies (24 atoms, 140 k-points, bands at 231 k-points, spin-polarised): 72 s on 16 vCPUs (AMD EPYC)", "notes_on_the_results": {"notes": ["Its relaxation moved far from the starting structure, so its bonding may differ from the real crystal's."]}}], "GGAs with dispersion forces": [{"method": "BEEF-vdW", "program": "VASP 6.6.1", "values": {"magnetic order": "antiferromagnetic", "spin moment of Cu": 0.57}, "volume_above_measured_percent": 9.3}, {"method": "optB86b-vdW", "program": "VASP 6.6.1", "values": {"magnetic order": "antiferromagnetic", "spin moment of Cu": 0.55}, "volume_above_measured_percent": 1.1}, {"method": "optB88-vdW", "program": "VASP 6.6.1", "caution": "Some of these results are doubtful; see the notes after them.", "values": {"magnetic order": "antiferromagnetic", "spin moment of Cu": 0.57}, "volume_above_measured_percent": 2.3}, {"method": "PBE+D3", "program": "our DFT code", "values": {"magnetic order": "antiferromagnetic", "spin moment of Cu": 0.57}, "volume_above_measured_percent": 2.1, "vCPU_hours": 1.3, "longest_run": "Our DFT code, PBE+D3 single point with band energies (12 atoms, 288 k-points, bands at 468 k-points, spin-polarised): 49 s on 16 vCPUs (Intel Xeon)"}, {"method": "rev-vdW-DF2", "program": "VASP 6.6.1", "values": {"magnetic order": "antiferromagnetic", "spin moment of Cu": 0.55}, "volume_above_measured_percent": 1.7}, {"method": "revPBE+D3", "program": "our DFT code", "values": {"magnetic order": "antiferromagnetic", "spin moment of Cu": 0.57}, "volume_above_measured_percent": 1.9, "vCPU_hours": 2.0, "longest_run": "Our DFT code, revPBE+D3 single point with band energies (24 atoms, 160 k-points, bands at 252 k-points, spin-polarised): 88 s on 16 vCPUs (Intel Xeon)"}, {"method": "rVV10", "program": "VASP 6.6.1", "values": {"magnetic order": "antiferromagnetic", "spin moment of Cu": 0.57}, "volume_above_measured_percent": 4.2}, {"method": "vdW-DF-cx", "program": "VASP 6.6.1", "caution": "Some of these results are doubtful; see the notes after them.", "values": {"magnetic order": "antiferromagnetic", "spin moment of Cu": 0.55}, "volume_above_measured_percent": -0.2}, {"method": "vdW-DF2", "program": "VASP 6.6.1", "values": {"magnetic order": "antiferromagnetic", "spin moment of Cu": 0.57}, "volume_above_measured_percent": 11.2}, {"method": "vdW-DF3-opt2", "program": "VASP 6.6.1", "caution": "Some of these results are doubtful; see the notes after them.", "values": {"magnetic order": "antiferromagnetic", "spin moment of Cu": 0.55}, "volume_above_measured_percent": 0.9}], "meta-GGAs": [{"method": "LAK", "program": "VASP 6.6.1", "caution": "Some of these results are doubtful; see the notes after them.", "values": {"magnetic order": "antiferromagnetic", "spin moment of Cu": 0.72}, "volume_above_measured_percent": 3.5}, {"method": "MS2", "program": "VASP 6.6.1", "values": {"magnetic order": "antiferromagnetic", "spin moment of Cu": 0.7}, "volume_above_measured_percent": 0.7}, {"method": "revTPSS", "program": "VASP 6.6.1", "values": {"magnetic order": "antiferromagnetic", "spin moment of Cu": 0.62}, "volume_above_measured_percent": 1.2}, {"method": "r²SCAN", "program": "our DFT code", "values": {"magnetic order": "antiferromagnetic", "spin moment of Cu": 0.68}, "volume_above_measured_percent": 0.2, "vCPU_hours": 1.7, "longest_run": "Our DFT code, r²SCAN single point with band energies (24 atoms, 160 k-points, bands at 155 k-points, spin-polarised): 42 s on 16 vCPUs (AMD EPYC)"}, {"method": "r²SCAN", "program": "VASP 6.6.1", "values": {"magnetic order": "antiferromagnetic", "spin moment of Cu": 0.68}, "volume_above_measured_percent": 0.2}, {"method": "r²SCAN+D3", "program": "our DFT code", "values": {"magnetic order": "antiferromagnetic", "spin moment of Cu": 0.68}, "volume_above_measured_percent": -1.3, "vCPU_hours": 2.4, "longest_run": "Our DFT code, r²SCAN+D3 single point with band energies (24 atoms, 160 k-points, bands at 155 k-points, spin-polarised): 1.7 min on 16 vCPUs (Intel Xeon)"}, {"method": "r²SCAN+D4", "program": "our DFT code", "values": {"magnetic order": "antiferromagnetic", "spin moment of Cu": 0.68}, "volume_above_measured_percent": -1.0, "vCPU_hours": 2.6, "longest_run": "Our DFT code, r²SCAN+D4 relaxation (24 atoms, 160 k-points, spin-polarised, 6 steps): 72 s on 16 vCPUs (Intel Xeon)"}, {"method": "r²SCAN+rVV10", "program": "our DFT code", "values": {"magnetic order": "antiferromagnetic", "spin moment of Cu": 0.68}, "volume_above_measured_percent": -1.7, "vCPU_hours": 3.2, "longest_run": "Our DFT code, r²SCAN+rVV10 relaxation (24 atoms, 160 k-points, spin-polarised, 6 steps): 2.8 min on 16 vCPUs (Intel Xeon)"}], "functionals with a Hubbard U": [{"method": "PBE+U", "program": "our DFT code", "values": {"magnetic order": "antiferromagnetic", "spin moment of Cu": 0.57}, "volume_above_measured_percent": 7.9, "vCPU_hours": 2.2, "longest_run": "Our DFT code, PBE+U single point with band energies (24 atoms, 144 k-points, bands at 252 k-points, spin-polarised): 1.8 min on 16 vCPUs (Intel Xeon)"}, {"method": "r²SCAN+U", "program": "our DFT code", "values": {"magnetic order": "antiferromagnetic", "spin moment of Cu": 0.73}, "volume_above_measured_percent": 0.4, "vCPU_hours": 1.8, "H100_GPU_hours": 0.0011, "longest_run": "Our DFT code, r²SCAN+U search for the lowest filling of the orbitals (12 atoms, 3×3×3 k-mesh, spin-polarised, light settings): 2.5 min on 4 vCPUs (Intel Xeon Platinum 8259CL)"}, {"method": "PBEsol with its own U and V", "program": "our DFT code", "structure_from": "r²SCAN", "calculation": "linear response for U and V", "magnetic_order_of_its_ground_state": "antiferromagnetic", "values": {"spin moment of Cu": 0.76}, "vCPU_hours": 4.0, "longest_run": "Our DFT code, PBEsol+U+V self-consistent Hubbard parameters by DFPT with ground states and bands (24 atoms, 8 k-points, 4-point q-mesh, spin-polarised): 7.6 min on 32 vCPUs (Intel Xeon)"}, {"method": "r²SCAN with its own U and V", "program": "our DFT code", "structure_from": "r²SCAN", "calculation": "linear response for U and V in r²SCAN", "magnetic_order_of_its_ground_state": "antiferromagnetic", "values": {"spin moment of Cu": 0.8}, "vCPU_hours": 163, "longest_run": "Our DFT code, r²SCAN+U+V self-consistent Hubbard parameters by finite-difference linear response in the cell and a supercell, with ground states and bands (192 atoms, 2 k-points, spin-polarised): 2.7 h on 60 vCPUs (AMD EPYC)"}], "hybrid functionals": [{"method": "B3LYP", "program": "our DFT code", "qualified_as": {"magnetic order": "undecided"}, "values": {"magnetic order": "antiferromagnetic", "spin moment of Cu": 0.74}, "volume_above_measured_percent": 7.6, "vCPU_hours": 7.0, "longest_run": "Our DFT code, B3LYP single point (12 atoms, 48 k-points, spin-polarised): 4.3 min on 16 vCPUs (Intel Xeon)"}, {"method": "HSE06", "program": "our DFT code", "values": {"magnetic order": "antiferromagnetic", "spin moment of Cu": 0.77}, "volume_above_measured_percent": 2.6, "vCPU_hours": 7.2, "longest_run": "Our DFT code, HSE06 single point (24 atoms, 24 k-points, spin-polarised): 10 min on 16 vCPUs (Intel Xeon)"}, {"method": "HSE06+D3", "program": "our DFT code", "values": {"magnetic order": "antiferromagnetic", "spin moment of Cu": 0.77}, "volume_above_measured_percent": -1.8, "vCPU_hours": 8.4, "longest_run": "Our DFT code, HSE06+D3 single point (24 atoms, 24 k-points, spin-polarised): 6.4 min on 16 vCPUs (AMD EPYC)"}, {"method": "HSEsol", "program": "our DFT code", "values": {"magnetic order": "antiferromagnetic", "spin moment of Cu": 0.76}, "volume_above_measured_percent": -1.8, "vCPU_hours": 16, "longest_run": "Our DFT code, HSEsol relaxation (24 atoms, 24 k-points, spin-polarised, 7 steps): 27 min on 16 vCPUs (Intel Xeon)"}, {"method": "PBE0", "program": "our DFT code", "values": {"magnetic order": "antiferromagnetic", "spin moment of Cu": 0.77}, "volume_above_measured_percent": 2.3, "vCPU_hours": 7.9, "longest_run": "Our DFT code, PBE0 relaxation (24 atoms, 24 k-points, spin-polarised, 7 steps): 7.2 min on 16 vCPUs (Intel Xeon)"}, {"method": "r²SCAN0", "program": "our DFT code", "values": {"magnetic order": "antiferromagnetic", "spin moment of Cu": 0.81}, "volume_above_measured_percent": -1.3, "vCPU_hours": 5.7, "longest_run": "Our DFT code, r²SCAN0 relaxation (24 atoms, 24 k-points, spin-polarised, 8 steps): 4.0 min on 16 vCPUs (AMD EPYC)"}, {"method": "r²SCANh", "program": "our DFT code", "values": {"magnetic order": "antiferromagnetic", "spin moment of Cu": 0.74}, "volume_above_measured_percent": -0.3, "vCPU_hours": 5.9, "longest_run": "Our DFT code, r²SCANh single point (24 atoms, 24 k-points, spin-polarised): 5.7 min on 16 vCPUs (Intel Xeon)"}]}, "without_a_value": [{"methods": ["SCAN in VASP"], "why": "It gave no result. The electrons did not reach self-consistency."}, {"methods": ["r²SCAN-L in VASP"], "why": "Our set-up doesn't run it."}, {"methods": ["OFR2 in VASP"], "why": "Our set-up doesn't run it."}], "notes_on_the_results": {"notes_on_several_methods": [{"methods": ["PBEsol in VASP 6.6.1", "optB88-vdW", "vdW-DF-cx", "vdW-DF3-opt2", "LAK", "r²SCAN in VASP 6.6.1"], "note": "The order that is lowest in the list has no final run to set against this one, so the pattern of the opposed spins is in doubt."}]}}